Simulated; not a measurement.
{"formula": "Ce3Al", "space_group": "P6_3/mmc", "property": "formation and cohesive energy", "units": {"formation energy": "eV per atom", "cohesive energy": "eV per atom"}, "notes": ["A measured enthalpy of formation is usually for about 298 K, and from the elements in their standard states. It includes zero-point motion and the heat that the compound and its elements take up from 0 K, which a calculated formation energy leaves out.", "The measured volume is a single paper's, mostly at room temperature, and other papers' can differ from it by 1 or 2%.", "The starting structure is a measured one from the Crystallography Open Database, with 8 atoms in the primitive cell.", "Each ground state has the lowest of a few collinear magnetic orders, which needn't be the real crystal's.", "A method without structure_from relaxed the crystal itself. Its time sums all of its runs on this crystal, with any search of magnetic orders. A method with structure_from starts from that ground state, whose runs its time leaves out, and so does one with relaxed_again_from, which then relaxes the crystal by its own method. Runs on elements and free atoms, which many crystals share, are mostly left out too. Machines differ, so like runs' times can differ severalfold. K-points are counted before symmetry."], "measured": [{"quantity": "enthalpy of formation", "value": -0.28, "conditions": "give or take 0.02, at 300 K, by direct isoperibol calorimetry, taken here to be of the form with space group P6_3/mmc", "source": "Borzone et al., Metallurgical Transactions A, 1991"}, {"quantity": "cohesive energy", "value": 4.42, "conditions": "as an enthalpy, which we made from the first enthalpy of formation above and the elements' measured enthalpies of atomisation at 298 K", "source": "for the elements, Li, A Compendium of Geochemistry, 2000, Table I-2, mostly from the NBS tables of 1982; Cox et al., CODATA Key Values for Thermodynamics, 1989", "remark": "Vibrations, and the free atoms' spin–orbit coupling, usually put such a value below the cohesive energy that is calculated without them, most of all with light or with heavy elements."}], "calculated": {"the local density approximation": [{"method": "LDA", "program": "our DFT code", "notes": ["Its PAW files were made for PBE, and in tests two programs' LDA formation energies typically differed by 0.01 eV per atom, and by 0.02 in oxides."], "values": {"formation energy": -0.1}, "minus_measured": {"formation energy": 0.18}, "volume_above_measured_percent": -19.2, "magnetic_order": "none", "vCPU_hours": 0.9, "longest_run": "Our DFT code, LDA single point (8 atoms, 252 k-points, spin-polarised, light settings): 2.3 min on 4 vCPUs (AMD EPYC)"}], "GGAs": [{"method": "AM05", "program": "VASP 6.6.1", "values": {"formation energy": -0.127}, "minus_measured": {"formation energy": 0.153}, "volume_above_measured_percent": -16.1, "magnetic_order": "none"}, {"method": "BLYP", "program": "our DFT code", "values": {"formation energy": -0.188}, "minus_measured": {"formation energy": 0.092}, "volume_above_measured_percent": -3.3, "magnetic_order": "ferromagnetic, undecided", "vCPU_hours": 11, "longest_run": "Our DFT code, BLYP single point (8 atoms, 175 k-points, spin-polarised, light settings): 14 min on 4 vCPUs (Intel Xeon)"}, {"method": "PBE", "program": "our DFT code", "values": {"formation energy": -0.159}, "minus_measured": {"formation energy": 0.121}, "volume_above_measured_percent": -11.3, "magnetic_order": "ferromagnetic, undecided", "vCPU_hours": 6.9, "longest_run": "Our DFT code, PBE single point, with its SCF unconverged (8 atoms, 189 k-points, spin-polarised, light settings): 5.9 min on 4 vCPUs (AMD EPYC)"}, {"method": "PBEsol", "program": "our DFT code", "values": {"formation energy": -0.122}, "minus_measured": {"formation energy": 0.158}, "volume_above_measured_percent": -16.2, "magnetic_order": "none", "vCPU_hours": 0.9, "longest_run": "Our DFT code, PBEsol single point (16 atoms, 126 k-points, spin-polarised, light settings): 3.0 min on 4 vCPUs (AMD EPYC)"}, {"method": "revPBE", "program": "our DFT code", "values": {"formation energy": -0.172}, "minus_measured": {"formation energy": 0.108}, "volume_above_measured_percent": -8.9, "magnetic_order": "ferromagnetic, undecided", "vCPU_hours": 9.2, "longest_run": "Our DFT code, revPBE single point, with its SCF unconverged (8 atoms, 189 k-points, spin-polarised, light settings): 10 min on 4 vCPUs (Intel Xeon)"}, {"method": "RPBE", "program": "our DFT code", "values": {"formation energy": -0.177}, "minus_measured": {"formation energy": 0.103}, "volume_above_measured_percent": -7.8, "magnetic_order": "ferromagnetic, undecided", "vCPU_hours": 4.1, "longest_run": "Our DFT code, RPBE single point (8 atoms, 175 k-points, spin-polarised, light settings): 8.8 min on 4 vCPUs (Intel Xeon)"}], "GGAs with dispersion forces": [{"method": "BEEF-vdW", "program": "VASP 6.6.1", "values": {"formation energy": -0.2}, "minus_measured": {"formation energy": 0.08}, "volume_above_measured_percent": -6.9, "magnetic_order": "ferromagnetic"}, {"method": "optB86b-vdW", "program": "VASP 6.6.1", "values": {"formation energy": -0.134}, "minus_measured": {"formation energy": 0.146}, "volume_above_measured_percent": -14.7, "magnetic_order": "ferromagnetic, undecided"}, {"method": "optB88-vdW", "program": "VASP 6.6.1", "values": {"formation energy": -0.155}, "minus_measured": {"formation energy": 0.125}, "volume_above_measured_percent": -11.6, "magnetic_order": "ferromagnetic, undecided"}, {"method": "PBE+D3", "program": "our DFT code", "values": {"formation energy": -0.119}, "minus_measured": {"formation energy": 0.161}, "volume_above_measured_percent": -17.9, "magnetic_order": "none", "vCPU_hours": 1.6, "longest_run": "Our DFT code, PBE+D3 single point (16 atoms, 126 k-points, spin-polarised, light settings): 3.3 min on 4 vCPUs (AMD EPYC)"}, {"method": "rev-vdW-DF2", "program": "VASP 6.6.1", "values": {"formation energy": -0.138}, "minus_measured": {"formation energy": 0.142}, "volume_above_measured_percent": -14.2, "magnetic_order": "ferromagnetic, undecided"}, {"method": "revPBE+D3", "program": "our DFT code", "values": {"formation energy": -0.1}, "minus_measured": {"formation energy": 0.18}, "volume_above_measured_percent": -19.8, "magnetic_order": "none", "vCPU_hours": 1.1, "longest_run": "Our DFT code, revPBE+D3 single point (16 atoms, 126 k-points, spin-polarised, light settings): 3.0 min on 4 vCPUs (AMD EPYC)"}, {"method": "rVV10", "program": "VASP 6.6.1", "values": {"formation energy": -0.159}, "minus_measured": {"formation energy": 0.121}, "volume_above_measured_percent": -8.8, "magnetic_order": "ferromagnetic, undecided"}, {"method": "vdW-DF-cx", "program": "VASP 6.6.1", "values": {"formation energy": -0.117}, "minus_measured": {"formation energy": 0.163}, "volume_above_measured_percent": -16.8, "magnetic_order": "ferromagnetic, undecided"}, {"method": "vdW-DF2", "program": "VASP 6.6.1", "values": {"formation energy": -0.212}, "minus_measured": {"formation energy": 0.068}, "volume_above_measured_percent": 1.4, "magnetic_order": "ferromagnetic"}, {"method": "vdW-DF3-opt2", "program": "VASP 6.6.1", "values": {"formation energy": -0.134}, "minus_measured": {"formation energy": 0.146}, "volume_above_measured_percent": -14.9, "magnetic_order": "ferromagnetic, undecided"}], "meta-GGAs": [{"method": "LAK", "program": "VASP 6.6.1", "values": {"formation energy": -0.24}, "minus_measured": {"formation energy": 0.04}, "volume_above_measured_percent": 3.6, "magnetic_order": "antiferromagnetic"}, {"method": "MS2", "program": "VASP 6.6.1", "notes": ["In our tests on magnetic metals, MS2's runs in VASP on one structure settled in states up to 0.17 eV per atom apart."], "values": {"formation energy": -0.185}, "minus_measured": {"formation energy": 0.095}, "volume_above_measured_percent": -12.4, "magnetic_order": "ferromagnetic, undecided"}, {"method": "revTPSS", "program": "VASP 6.6.1", "notes": ["In our tests this functional took one or more elements, which it isn't run on, to energies that seem too low by over 0.1 eV per atom. A compound could do the same."], "values": {"formation energy": -0.134}, "minus_measured": {"formation energy": 0.146}, "volume_above_measured_percent": -15.5, "magnetic_order": "ferromagnetic, undecided"}, {"method": "r²SCAN", "program": "our DFT code", "values": {"formation energy": -0.212, "cohesive energy": 4.09}, "minus_measured": {"formation energy": 0.068, "cohesive energy": -0.33}, "volume_above_measured_percent": -9.7, "magnetic_order": "antiferromagnetic, undecided", "vCPU_hours": 5.8, "longest_run": "Our DFT code, r²SCAN single point with band energies (16 atoms, 320 k-points, bands at 82 k-points, spin-polarised): 9.8 min on 4 vCPUs (Intel Xeon 6975P-C)"}, {"method": "r²SCAN", "program": "VASP 6.6.1", "values": {"formation energy": -0.218, "cohesive energy": 4.12}, "minus_measured": {"formation energy": 0.062, "cohesive energy": -0.3}, "volume_above_measured_percent": -9.5, "magnetic_order": "antiferromagnetic, undecided"}, {"method": "r²SCAN+D3", "program": "our DFT code", "values": {"formation energy": -0.181}, "minus_measured": {"formation energy": 0.099}, "volume_above_measured_percent": -12.7, "magnetic_order": "antiferromagnetic, undecided", "vCPU_hours": 8.2, "longest_run": "Our DFT code, r²SCAN+D3 single point (32 atoms, 72 k-points, spin-polarised, light settings): 10 min on 16 vCPUs (Intel Xeon)"}, {"method": "r²SCAN+D4", "program": "our DFT code", "values": {"formation energy": -0.202}, "minus_measured": {"formation energy": 0.078}, "volume_above_measured_percent": -11.1, "magnetic_order": "antiferromagnetic, undecided", "vCPU_hours": 6.1, "longest_run": "Our DFT code, r²SCAN+D4 single point (8 atoms, 189 k-points, spin-polarised, light settings): 6.9 min on 4 vCPUs (Intel Xeon)"}, {"method": "r²SCAN+rVV10", "program": "our DFT code", "values": {"formation energy": -0.183, "cohesive energy": 4.38}, "minus_measured": {"formation energy": 0.097, "cohesive energy": -0.04}, "volume_above_measured_percent": -12.0, "magnetic_order": "antiferromagnetic, undecided", "vCPU_hours": 7.7, "longest_run": "Our DFT code, r²SCAN+rVV10 single point (8 atoms, 189 k-points, spin-polarised, light settings): 5.2 min on 4 vCPUs (Intel Xeon)"}, {"method": "SCAN", "program": "VASP 6.6.1", "values": {"formation energy": -0.231}, "minus_measured": {"formation energy": 0.049}, "volume_above_measured_percent": -10.6, "magnetic_order": "ferromagnetic"}], "hybrid functionals": [{"method": "B3LYP", "program": "our DFT code", "notes": ["Elemental Ce has several states of the f electrons in B3LYP, and we haven't checked that the lowest is found. So a formation energy is less sure than usual."], "values": {"formation energy": -0.291}, "minus_measured": {"formation energy": -0.011}, "volume_above_measured_percent": 7.9, "magnetic_order": "ferromagnetic, undecided", "vCPU_hours": 60, "longest_run": "Our DFT code, B3LYP relaxation (16 atoms, 48 k-points, spin-polarised, 6 steps): 76 min on 16 vCPUs (AMD EPYC)", "notes_on_the_results": {"notes": ["Its formation energy is from double hcp Ce (space group P6_3/mmc, ferromagnetic in the lowest state that our search found in B3LYP; B3LYP puts this form 18 meV per atom lower than fcc Ce) and fcc Al (space group Fm-3m)."]}}, {"method": "HSE06", "program": "our DFT code", "notes": ["Elemental Ce has several states of the f electrons in HSE06, and we haven't checked that the lowest is found. So a formation energy is less sure than usual."], "values": {"formation energy": -0.303}, "minus_measured": {"formation energy": -0.023}, "volume_above_measured_percent": 3.1, "magnetic_order": "ferromagnetic", "vCPU_hours": 69, "longest_run": "Our DFT code, HSE06 relaxation (16 atoms, 48 k-points, spin-polarised, 5 steps): 97 min on 16 vCPUs (AMD EPYC)", "notes_on_the_results": {"notes": ["Its formation energy is from distorted fcc Ce (space group I4/mmm, ferromagnetic in the lowest state that our search found in HSE06) and fcc Al (space group Fm-3m)."]}}, {"method": "HSE06+D3", "program": "our DFT code", "notes": ["Elemental Ce has several states of the f electrons in HSE06+D3, and we haven't checked that the lowest is found. So a formation energy is less sure than usual."], "values": {"formation energy": -0.321}, "minus_measured": {"formation energy": -0.041}, "volume_above_measured_percent": -5.9, "magnetic_order": "ferromagnetic, undecided", "vCPU_hours": 46, "longest_run": "Our DFT code, HSE06+D3 relaxation (16 atoms, 48 k-points, spin-polarised, 6 steps): 59 min on 16 vCPUs (AMD EPYC)", "notes_on_the_results": {"notes": ["Its formation energy is from distorted fcc Ce (space group I4/mmm, ferromagnetic in the lowest state that our search found in HSE06+D3) and fcc Al (space group Fm-3m)."]}}, {"method": "HSEsol", "program": "our DFT code", "notes": ["Elemental Ce has several states of the f electrons in HSEsol, and we haven't checked that the lowest is found. So a formation energy is less sure than usual."], "values": {"formation energy": -0.308}, "minus_measured": {"formation energy": -0.028}, "volume_above_measured_percent": -1.0, "magnetic_order": "ferromagnetic", "vCPU_hours": 52, "longest_run": "Our DFT code, HSEsol relaxation (16 atoms, 48 k-points, spin-polarised, 5 steps): 71 min on 16 vCPUs (AMD EPYC)", "notes_on_the_results": {"notes": ["Its formation energy is from fcc Ce (space group Fm-3m, ferromagnetic in the lowest state that our search found in HSEsol) and fcc Al (space group Fm-3m)."]}}, {"method": "PBE0", "program": "our DFT code", "notes": ["Elemental Ce has several states of the f electrons in PBE0, and we haven't checked that the lowest is found. So a formation energy is less sure than usual."], "values": {"formation energy": -0.316}, "minus_measured": {"formation energy": -0.036}, "volume_above_measured_percent": 3.3, "magnetic_order": "ferromagnetic", "vCPU_hours": 65, "longest_run": "Our DFT code, PBE0 single point (16 atoms, 48 k-points, spin-polarised): 91 min on 16 vCPUs (AMD EPYC)", "notes_on_the_results": {"notes": ["Its formation energy is from double hcp Ce (space group P6_3/mmc, ferromagnetic in the lowest state that our search found in PBE0; PBE0 puts this form 16 meV per atom lower than fcc Ce) and fcc Al (space group Fm-3m)."]}}, {"method": "r²SCAN0", "program": "our DFT code", "notes": ["Elemental Ce has several states of the f electrons in r²SCAN0, and we haven't checked that the lowest is found. So a formation energy is less sure than usual."], "values": {"formation energy": -0.381}, "minus_measured": {"formation energy": -0.101}, "volume_above_measured_percent": 4.3, "magnetic_order": "ferromagnetic", "vCPU_hours": 112, "longest_run": "Our DFT code, r²SCAN0 relaxation (16 atoms, 48 k-points, spin-polarised, 5 steps): 3.2 h on 16 vCPUs (AMD EPYC)", "notes_on_the_results": {"notes": ["Its formation energy is from distorted fcc Ce (space group I4/mmm, ferromagnetic in the lowest state that our search found in r²SCAN0) and fcc Al (space group Fm-3m)."]}}, {"method": "r²SCANh", "program": "our DFT code", "notes": ["Elemental Ce has several states of the f electrons in r²SCANh, and we haven't checked that the lowest is found. So a formation energy is less sure than usual."], "values": {"formation energy": -0.348}, "minus_measured": {"formation energy": -0.068}, "volume_above_measured_percent": 1.7, "magnetic_order": "ferromagnetic", "vCPU_hours": 55, "longest_run": "Our DFT code, r²SCANh relaxation (16 atoms, 48 k-points, spin-polarised, 5 steps): 71 min on 16 vCPUs (AMD EPYC)", "notes_on_the_results": {"notes": ["Its formation energy is from double hcp Ce (space group P6_3/mmc, ferrimagnetic in the lowest state that our search found in r²SCANh; r²SCANh puts this form 228 meV per atom lower than fcc Ce) and fcc Al (space group Fm-3m)."]}}]}, "without_a_value": [{"methods": ["OFR2 in VASP"], "why": "It gave no result. The electrons did not reach self-consistency."}]}